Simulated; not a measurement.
{"formula": "CsTa3O6(SeO3)2", "space_group": "P-3m1", "property": "cell", "units": {"volume": "Å³ per atom", "a": "Å", "c": "Å"}, "notes": ["The measured volume is a single paper's, mostly at room temperature, and other papers' can differ from it by 1 or 2%.", "A calculated cell leaves out zero-point and thermal expansion, unless its method names them.", "The starting structure is a measured one from the Crystallography Open Database, with 18 atoms in the primitive cell.", "A method without structure_from relaxed the crystal itself. Its time sums all of its runs on this crystal, with any search of magnetic orders. A method with structure_from starts from that ground state, whose runs its time leaves out, and so does one with relaxed_again_from, which then relaxes the crystal by its own method. Runs on elements and free atoms, which many crystals share, are mostly left out too. Machines differ, so like runs' times can differ severalfold. K-points are counted before symmetry."], "measured": [{"quantity": "volume", "value": 15.47, "conditions": "at an unlisted temperature", "source": "Cao et al., Inorganic Chemistry, 2015; COD 4343180"}, {"quantity": "a", "value": 5.515, "conditions": "at an unlisted temperature", "source": "Cao et al., Inorganic Chemistry, 2015; COD 4343180"}, {"quantity": "c", "value": 10.571, "conditions": "at an unlisted temperature", "source": "Cao et al., Inorganic Chemistry, 2015; COD 4343180"}], "calculated": {"the local density approximation": [{"method": "LDA", "program": "our DFT code", "values": {"volume": 14.95, "a": 5.505, "c": 10.253}, "minus_measured": {"volume": -0.52, "a": -0.01, "c": -0.318}, "volume_above_measured_percent": -3.4, "vCPU_hours": 0.078, "longest_run": "Our DFT code, LDA relaxation (18 atoms, 75 k-points, 9 steps): 19 s on 4 vCPUs (Intel Xeon)"}], "GGAs": [{"method": "AM05", "program": "VASP 6.6.1", "values": {"volume": 16.18, "a": 5.549, "c": 10.923}, "minus_measured": {"volume": 0.71, "a": 0.034, "c": 0.352}, "volume_above_measured_percent": 4.6}, {"method": "BLYP", "program": "our DFT code", "values": {"volume": 17.17, "a": 5.641, "c": 11.215}, "minus_measured": {"volume": 1.7, "a": 0.126, "c": 0.644}, "volume_above_measured_percent": 11.0, "vCPU_hours": 0.074, "longest_run": "Our DFT code, BLYP relaxation (18 atoms, 48 k-points, 8 steps): 17 s on 4 vCPUs (Intel Xeon)"}, {"method": "PBE", "program": "VASP 6.6.1", "values": {"volume": 16.57, "a": 5.595, "c": 11.003}, "minus_measured": {"volume": 1.1, "a": 0.08, "c": 0.432}, "volume_above_measured_percent": 7.1}, {"method": "PBE", "program": "our DFT code", "values": {"volume": 16.55, "a": 5.592, "c": 10.998}, "minus_measured": {"volume": 1.08, "a": 0.077, "c": 0.427}, "volume_above_measured_percent": 7.0, "vCPU_hours": 0.062, "longest_run": "Our DFT code, PBE single point with band energies (18 atoms, 36 k-points, bands at 51 k-points): 15 s on 4 vCPUs (Intel Xeon)"}, {"method": "PBEsol", "program": "our DFT code", "values": {"volume": 15.78, "a": 5.542, "c": 10.678}, "minus_measured": {"volume": 0.31, "a": 0.027, "c": 0.107}, "volume_above_measured_percent": 2.0, "vCPU_hours": 0.058, "longest_run": "Our DFT code, PBEsol single point with band energies (18 atoms, 48 k-points, bands at 51 k-points): 15 s on 4 vCPUs (Intel Xeon)"}, {"method": "PBEsol", "program": "VASP 6.6.1", "values": {"volume": 15.78, "a": 5.544, "c": 10.671}, "minus_measured": {"volume": 0.31, "a": 0.029, "c": 0.1}, "volume_above_measured_percent": 2.0}, {"method": "revPBE", "program": "our DFT code", "values": {"volume": 17.23, "a": 5.62, "c": 11.337}, "minus_measured": {"volume": 1.76, "a": 0.105, "c": 0.766}, "volume_above_measured_percent": 11.4, "vCPU_hours": 0.073, "longest_run": "Our DFT code, revPBE single point (18 atoms, 196 k-points): 16 s on 4 vCPUs (Intel Xeon)"}, {"method": "RPBE", "program": "our DFT code", "values": {"volume": 17.36, "a": 5.629, "c": 11.389}, "minus_measured": {"volume": 1.89, "a": 0.114, "c": 0.818}, "volume_above_measured_percent": 12.3, "vCPU_hours": 0.096, "longest_run": "Our DFT code, RPBE relaxation (18 atoms, 48 k-points, 8 steps): 16 s on 4 vCPUs (Intel Xeon)"}], "GGAs with dispersion forces": [{"method": "BEEF-vdW", "program": "VASP 6.6.1", "values": {"volume": 16.61, "a": 5.611, "c": 10.964}, "minus_measured": {"volume": 1.14, "a": 0.096, "c": 0.393}, "volume_above_measured_percent": 7.4}, {"method": "optB86b-vdW", "program": "VASP 6.6.1", "values": {"volume": 15.62, "a": 5.576, "c": 10.438}, "minus_measured": {"volume": 0.15, "a": 0.061, "c": -0.133}, "volume_above_measured_percent": 1.0}, {"method": "optB88-vdW", "program": "VASP 6.6.1", "values": {"volume": 15.72, "a": 5.591, "c": 10.454}, "minus_measured": {"volume": 0.25, "a": 0.076, "c": -0.117}, "volume_above_measured_percent": 1.6}, {"method": "PBE+D3", "program": "our DFT code", "values": {"volume": 15.92, "a": 5.575, "c": 10.646}, "minus_measured": {"volume": 0.45, "a": 0.06, "c": 0.075}, "volume_above_measured_percent": 2.9, "vCPU_hours": 0.061, "longest_run": "Our DFT code, PBE+D3 single point with band energies (18 atoms, 36 k-points, bands at 51 k-points): 15 s on 4 vCPUs (Intel Xeon)"}, {"method": "rev-vdW-DF2", "program": "VASP 6.6.1", "values": {"volume": 15.71, "a": 5.579, "c": 10.492}, "minus_measured": {"volume": 0.24, "a": 0.064, "c": -0.079}, "volume_above_measured_percent": 1.6}, {"method": "revPBE+D3", "program": "our DFT code", "values": {"volume": 16.09, "a": 5.585, "c": 10.723}, "minus_measured": {"volume": 0.62, "a": 0.07, "c": 0.152}, "volume_above_measured_percent": 4.0, "vCPU_hours": 0.07, "longest_run": "Our DFT code, revPBE+D3 single point (18 atoms, 196 k-points): 15 s on 4 vCPUs (Intel Xeon)"}, {"method": "rVV10", "program": "VASP 6.6.1", "values": {"volume": 15.88, "a": 5.626, "c": 10.431}, "minus_measured": {"volume": 0.41, "a": 0.111, "c": -0.14}, "volume_above_measured_percent": 2.7}, {"method": "vdW-DF-cx", "program": "VASP 6.6.1", "values": {"volume": 15.64, "a": 5.563, "c": 10.502}, "minus_measured": {"volume": 0.17, "a": 0.048, "c": -0.069}, "volume_above_measured_percent": 1.1}, {"method": "vdW-DF2", "program": "VASP 6.6.1", "values": {"volume": 16.67, "a": 5.68, "c": 10.739}, "minus_measured": {"volume": 1.2, "a": 0.165, "c": 0.168}, "volume_above_measured_percent": 7.8}, {"method": "vdW-DF3-opt2", "program": "VASP 6.6.1", "values": {"volume": 15.59, "a": 5.573, "c": 10.429}, "minus_measured": {"volume": 0.12, "a": 0.058, "c": -0.142}, "volume_above_measured_percent": 0.8}], "meta-GGAs": [{"method": "LAK", "program": "VASP 6.6.1", "values": {"volume": 15.81, "a": 5.575, "c": 10.571}, "minus_measured": {"volume": 0.34, "a": 0.06, "c": 0.0}, "volume_above_measured_percent": 2.2}, {"method": "MS2", "program": "VASP 6.6.1", "values": {"volume": 15.9, "a": 5.539, "c": 10.774}, "minus_measured": {"volume": 0.43, "a": 0.024, "c": 0.203}, "volume_above_measured_percent": 2.8}, {"method": "revTPSS", "program": "VASP 6.6.1", "values": {"volume": 16.26, "a": 5.566, "c": 10.911}, "minus_measured": {"volume": 0.79, "a": 0.051, "c": 0.34}, "volume_above_measured_percent": 5.1}, {"method": "r²SCAN", "program": "our DFT code", "values": {"volume": 15.8, "a": 5.549, "c": 10.662}, "minus_measured": {"volume": 0.33, "a": 0.034, "c": 0.091}, "volume_above_measured_percent": 2.1, "vCPU_hours": 0.094, "longest_run": "Our DFT code, r²SCAN single point (18 atoms, 196 k-points): 17 s on 4 vCPUs (Intel Xeon)"}, {"method": "r²SCAN", "program": "VASP 6.6.1", "values": {"volume": 15.81, "a": 5.55, "c": 10.668}, "minus_measured": {"volume": 0.34, "a": 0.035, "c": 0.097}, "volume_above_measured_percent": 2.2}, {"method": "r²SCAN+D3", "program": "our DFT code", "values": {"volume": 15.47, "a": 5.542, "c": 10.47}, "minus_measured": {"volume": 0.0, "a": 0.027, "c": -0.101}, "volume_above_measured_percent": 0.0, "vCPU_hours": 0.11, "longest_run": "Our DFT code, r²SCAN+D3 single point with band energies (18 atoms, 48 k-points, bands at 51 k-points): 15 s on 16 vCPUs (Intel Xeon)"}, {"method": "r²SCAN+D4", "program": "our DFT code", "values": {"volume": 15.56, "a": 5.543, "c": 10.528}, "minus_measured": {"volume": 0.09, "a": 0.028, "c": -0.043}, "volume_above_measured_percent": 0.6, "vCPU_hours": 0.094, "longest_run": "Our DFT code, r²SCAN+D4 single point (18 atoms, 196 k-points): 17 s on 4 vCPUs (Intel Xeon)"}, {"method": "r²SCAN+rVV10", "program": "our DFT code", "values": {"volume": 15.34, "a": 5.542, "c": 10.378}, "minus_measured": {"volume": -0.13, "a": 0.027, "c": -0.193}, "volume_above_measured_percent": -0.9, "vCPU_hours": 0.14, "longest_run": "Our DFT code, r²SCAN+rVV10 single point (18 atoms, 48 k-points, spin-polarised): 15 s on 4 vCPUs (Intel Xeon)"}, {"method": "SCAN", "program": "VASP 6.6.1", "values": {"volume": 15.74, "a": 5.536, "c": 10.672}, "minus_measured": {"volume": 0.27, "a": 0.021, "c": 0.101}, "volume_above_measured_percent": 1.7}], "hybrid functionals": [{"method": "B3LYP", "program": "our DFT code", "values": {"volume": 16.58, "a": 5.584, "c": 11.05}, "minus_measured": {"volume": 1.11, "a": 0.069, "c": 0.479}, "volume_above_measured_percent": 7.2, "vCPU_hours": 0.61, "longest_run": "Our DFT code, B3LYP relaxation (18 atoms, 18 k-points, 7 steps): 61 s on 16 vCPUs (AMD EPYC)"}, {"method": "HSE06", "program": "our DFT code", "values": {"volume": 16.06, "a": 5.54, "c": 10.873}, "minus_measured": {"volume": 0.59, "a": 0.025, "c": 0.302}, "volume_above_measured_percent": 3.8, "vCPU_hours": 0.45, "longest_run": "Our DFT code, HSE06 relaxation (18 atoms, 18 k-points, 7 steps): 36 s on 16 vCPUs (AMD EPYC)"}, {"method": "HSE06", "program": "VASP 6.6.1", "values": {"volume": 16.05, "a": 5.535, "c": 10.892}, "minus_measured": {"volume": 0.58, "a": 0.02, "c": 0.321}, "volume_above_measured_percent": 3.8}, {"method": "HSE06+D3", "program": "our DFT code", "values": {"volume": 15.26, "a": 5.522, "c": 10.4}, "minus_measured": {"volume": -0.21, "a": 0.007, "c": -0.171}, "volume_above_measured_percent": -1.4, "vCPU_hours": 0.47, "longest_run": "Our DFT code, HSE06+D3 relaxation (18 atoms, 18 k-points, 6 steps): 40 s on 16 vCPUs (Intel Xeon)"}, {"method": "HSEsol", "program": "our DFT code", "values": {"volume": 15.52, "a": 5.509, "c": 10.625}, "minus_measured": {"volume": 0.05, "a": -0.006, "c": 0.054}, "volume_above_measured_percent": 0.3, "vCPU_hours": 0.98, "longest_run": "Our DFT code, HSEsol relaxation (18 atoms, 18 k-points, 5 steps): 2.1 min on 16 vCPUs (AMD EPYC)"}, {"method": "PBE0", "program": "our DFT code", "values": {"volume": 16.04, "a": 5.541, "c": 10.862}, "minus_measured": {"volume": 0.57, "a": 0.026, "c": 0.291}, "volume_above_measured_percent": 3.7, "vCPU_hours": 0.47, "longest_run": "Our DFT code, PBE0 relaxation (18 atoms, 18 k-points, 8 steps): 50 s on 16 vCPUs (AMD EPYC)"}, {"method": "r²SCAN0", "program": "our DFT code", "values": {"volume": 15.57, "a": 5.52, "c": 10.622}, "minus_measured": {"volume": 0.1, "a": 0.005, "c": 0.051}, "volume_above_measured_percent": 0.7, "vCPU_hours": 0.51, "longest_run": "Our DFT code, r²SCAN0 relaxation (18 atoms, 18 k-points, 6 steps): 47 s on 16 vCPUs (Intel Xeon)"}, {"method": "r²SCANh", "program": "our DFT code", "values": {"volume": 15.71, "a": 5.537, "c": 10.648}, "minus_measured": {"volume": 0.24, "a": 0.022, "c": 0.077}, "volume_above_measured_percent": 1.5, "vCPU_hours": 0.42, "longest_run": "Our DFT code, r²SCANh relaxation (18 atoms, 18 k-points, 6 steps): 43 s on 16 vCPUs (Intel Xeon)"}]}, "without_a_value": [{"methods": ["r²SCAN in ABINIT"]}, {"methods": ["r²SCAN-L in VASP"], "why": "Our set-up doesn't run it."}, {"methods": ["OFR2 in VASP"], "why": "Our set-up doesn't run it."}]}